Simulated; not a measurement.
{"formula": "MgTiO3", "space_group": "R-3", "property": "sound and Debye temperature", "units": {"Debye temperature": "K"}, "notes": ["The starting structure is a measured one from the Crystallography Open Database, with 10 atoms in the primitive cell.", "A method without structure_from relaxed the crystal itself. Its time sums all of its runs on this crystal, with any search of magnetic orders. A method with structure_from starts from that ground state, whose runs its time leaves out, and so does one with relaxed_again_from, which then relaxes the crystal by its own method. Runs on elements and free atoms, which many crystals share, are mostly left out too. Machines differ, so like runs' times can differ severalfold. K-points are counted before symmetry."], "measured": [{"quantity": "Debye temperature", "value": 687, "conditions": "from the speeds of sound", "source": "assessed by Okada et al., American Mineralogist, 2008"}], "calculated": {"hybrid functionals": [{"method": "B3LYP, from the polycrystal's moduli", "program": "dft", "structure_from": "B3LYP", "calculation": "small strains in a hybrid", "notes": ["The DFT code strained the relaxed crystal in B3LYP. Its stresses are corrected for a coarse k-mesh by runs of r²SCAN."], "values": {"Debye temperature": 740}, "minus_measured": {"Debye temperature": 53}, "vCPU_hours": 1.2, "longest_run": "B3LYP relaxation in a fixed cell for the elastic constants (10 atoms, 3×3×3 k-mesh, 5 steps): 63 s on 16 vCPUs (AMD EPYC)"}, {"method": "HSE06+D3, from the polycrystal's moduli", "program": "dft", "structure_from": "HSE06+D3", "calculation": "small strains in HSE06", "notes": ["The DFT code strained the relaxed crystal in HSE06+D3. Its stresses are corrected for a coarse k-mesh by runs of r²SCAN+rVV10."], "values": {"Debye temperature": 775}, "minus_measured": {"Debye temperature": 88}, "vCPU_hours": 2.9, "longest_run": "HSE06+D3 relaxation in a fixed cell for the elastic constants (10 atoms, 3×3×3 k-mesh, 5 steps): 1.7 min on 16 vCPUs (Intel Xeon)"}, {"method": "HSE06, from the polycrystal's moduli", "program": "dft", "structure_from": "HSE06", "calculation": "small strains in HSE06", "notes": ["The DFT code strained the relaxed crystal in HSE06. Its stresses are corrected for a coarse k-mesh by runs of r²SCAN."], "values": {"Debye temperature": 756}, "minus_measured": {"Debye temperature": 69}, "vCPU_hours": 2.0, "longest_run": "HSE06 relaxation in a fixed cell for the elastic constants (10 atoms, 3×3×3 k-mesh, 5 steps): 1.8 min on 16 vCPUs (Intel Xeon)"}, {"method": "HSEsol, from the polycrystal's moduli", "program": "dft", "structure_from": "HSEsol", "calculation": "small strains in a hybrid", "notes": ["The DFT code strained the relaxed crystal in HSEsol. Its stresses are corrected for a coarse k-mesh by runs of r²SCAN."], "values": {"Debye temperature": 768}, "minus_measured": {"Debye temperature": 81}, "vCPU_hours": 1.3, "longest_run": "HSEsol relaxation in a fixed cell for the elastic constants (10 atoms, 3×3×3 k-mesh, 3 steps): 45 s on 16 vCPUs (AMD EPYC)"}, {"method": "PBE0, from the polycrystal's moduli", "program": "dft", "structure_from": "PBE0", "calculation": "small strains in a hybrid", "notes": ["The DFT code strained the relaxed crystal in PBE0. Its stresses are corrected for a coarse k-mesh by runs of r²SCAN."], "values": {"Debye temperature": 756}, "minus_measured": {"Debye temperature": 69}, "vCPU_hours": 1.5, "longest_run": "PBE0 relaxation in a fixed cell for the elastic constants (10 atoms, 3×3×3 k-mesh, 4 steps): 57 s on 16 vCPUs (AMD EPYC)"}, {"method": "r²SCAN0, from the polycrystal's moduli", "program": "dft", "structure_from": "r²SCAN0", "calculation": "small strains in a hybrid", "notes": ["The DFT code strained the relaxed crystal in r²SCAN0. Its stresses are corrected for a coarse k-mesh by runs of r²SCAN."], "values": {"Debye temperature": 781}, "minus_measured": {"Debye temperature": 94}, "vCPU_hours": 1.2, "longest_run": "r²SCAN0 relaxation in a fixed cell for the elastic constants (10 atoms, 3×3×3 k-mesh, 4 steps): 49 s on 16 vCPUs (AMD EPYC)"}, {"method": "r²SCANh, from the polycrystal's moduli", "program": "dft", "structure_from": "r²SCANh", "calculation": "small strains in a hybrid", "notes": ["The DFT code strained the relaxed crystal in r²SCANh. Its stresses are corrected for a coarse k-mesh by runs of r²SCAN."], "values": {"Debye temperature": 765}, "minus_measured": {"Debye temperature": 78}, "vCPU_hours": 1.5, "longest_run": "r²SCANh relaxation in a fixed cell for the elastic constants (10 atoms, 3×3×3 k-mesh, 6 steps): 93 s on 16 vCPUs (AMD EPYC)"}]}}